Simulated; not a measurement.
{"formula": "Cr2O3", "space_group": "R-3c", "property": "heat capacity and entropy", "units": {"heat capacity": "J/(K·mol of atoms)", "standard entropy": "J/(K·mol of atoms)"}, "notes": ["A measured heat capacity is at constant pressure, and so tends to lie above one at constant volume. It also includes any share of the spins and of the conduction electrons.", "A measured entropy includes any share of the spins and of the conduction electrons, and what expansion adds, which a value at a fixed volume leaves out.", "The starting structure is a measured one from the Crystallography Open Database, with 10 atoms in the primitive cell.", "The ground states with a U are in r²SCAN+U (U = 1 eV on Cr).", "Each ground state has the lowest of a few collinear magnetic orders, which needn't be the real crystal's.", "A method without structure_from relaxed the crystal itself. Its time sums all of its runs on this crystal, with any search of magnetic orders. A method with structure_from starts from that ground state, whose runs its time leaves out, and so does one with relaxed_again_from, which then relaxes the crystal by its own method. Runs on elements and free atoms, which many crystals share, are mostly left out too. Machines differ, so like runs' times can differ severalfold. K-points are counted before symmetry."], "measured": [{"quantity": "heat capacity", "value": 23.74, "conditions": "at 298 K, from a thermochemical table", "source": "quoted by the CRC Handbook of Chemistry and Physics, 2000"}, {"quantity": "standard entropy", "value": 16.56, "conditions": "at 298 K, by low-temperature calorimetry", "source": "Klemme et al., American Mineralogist, 2000"}], "calculated": {"learned potentials": [{"method": "PET-OMat", "program": "the learned potential PET-OMat", "relaxed_again_from": "r²SCAN+U", "calculation": "harmonic phonons in a learned potential", "qualified_as": {"heat capacity": "harmonic, at constant volume, on a structure that the potential relaxed and DFT didn't, at 298 K", "standard entropy": "harmonic, on a structure that the potential relaxed and DFT didn't, at 298 K"}, "values": {"heat capacity": 18.1, "standard entropy": 14.0}, "minus_measured": {"heat capacity": -5.6, "standard entropy": -2.6}, "vCPU_hours": 0.024, "longest_run": "phonopy, phonon spectrum and thermal properties from given force constants (10 atoms): 2 s on 4 vCPUs (AMD EPYC)"}, {"method": "PET-OMat, quasi-harmonic to first order, at constant pressure, on a structure that the potential relaxed and DFT didn't, at 300 K", "program": "the learned potential PET-OMat", "relaxed_again_from": "r²SCAN+U", "calculation": "quasi-harmonic phonons in a learned potential", "values": {"heat capacity": 18.4}, "minus_measured": {"heat capacity": -5.3}, "vCPU_hours": 0.073, "longest_run": "The learned potential PET-OMat, relaxation, and quasi-harmonic phonons in supercells (10-atom unit cell): 57 s on 4 vCPUs (AMD EPYC)"}], "GGAs": [{"method": "PBEsol", "program": "dft", "relaxed_again_from": "r²SCAN+U", "calculation": "harmonic phonons", "magnetic_order_of_its_ground_state": "antiferromagnetic", "qualified_as": {"heat capacity": "harmonic, at constant volume, at 298 K, on the crystal relaxed again in that", "standard entropy": "harmonic, at 298 K, on the crystal relaxed again in that"}, "values": {"heat capacity": 18.0, "standard entropy": 14.5}, "minus_measured": {"heat capacity": -5.7, "standard entropy": -2.1}, "vCPU_hours": 10.0, "longest_run": "PBEsol DFPT permittivity and Born charges with their ground state (10 atoms, 245 k-points, 384-point k-mesh for the field's response in a reduced basis, spin-polarised): 3.7 min on 16 vCPUs (Intel Xeon)"}, {"method": "PBEsol, quasi-harmonic to first order, at constant pressure, with the electrons' part, if any, at 300 K, on the crystal relaxed again in that", "program": "The DFT code; the learned potential PET-OMat", "relaxed_again_from": "r²SCAN+U", "calculation": "quasi-harmonic phonons", "magnetic_order_of_its_ground_state": "antiferromagnetic", "notes": ["Learned potentials only chose its wavevectors and screened its stability."], "values": {"heat capacity": 18.2}, "minus_measured": {"heat capacity": -5.5}, "vCPU_hours": 16, "longest_run": "PBEsol single point (40 atoms, 72 k-points, spin-polarised): 5.6 min on 16 vCPUs (Intel Xeon)"}], "functionals with a Hubbard U": [{"method": "r²SCAN+U", "program": "dft", "structure_from": "r²SCAN+U", "calculation": "harmonic phonons", "magnetic_order_of_its_ground_state": "antiferromagnetic", "qualified_as": {"heat capacity": "harmonic, at constant volume, at 298 K", "standard entropy": "harmonic, at 298 K"}, "values": {"heat capacity": 17.5, "standard entropy": 13.3}, "minus_measured": {"heat capacity": -6.2, "standard entropy": -3.3}, "vCPU_hours": 12, "longest_run": "r²SCAN+U single point (20 atoms, 100 k-points, spin-polarised): 3.2 min on 16 vCPUs (Intel Xeon)"}, {"method": "r²SCAN+U, quasi-harmonic to first order, at constant pressure, with the electrons' part, if any, at 300 K", "program": "The DFT code; the learned potential PET-OMat", "structure_from": "r²SCAN+U", "calculation": "quasi-harmonic phonons", "magnetic_order_of_its_ground_state": "antiferromagnetic", "notes": ["Learned potentials only chose its wavevectors and screened its stability."], "values": {"heat capacity": 17.7}, "minus_measured": {"heat capacity": -6.0}, "vCPU_hours": 24, "longest_run": "r²SCAN+U single point (40 atoms, 48 k-points, spin-polarised): 6.2 min on 16 vCPUs (Intel Xeon)"}]}, "without_a_value": [{"methods": ["quasi-harmonic phonons in a learned potential (potential: PET-MAD)", "harmonic phonons in a learned potential (potential: PET-MAD)"], "why": "Our set-up doesn't run it: PET-MAD learned from calculations without spin."}, {"methods": ["quasi-harmonic phonons in a learned potential (potential: PET-OMAD)", "harmonic phonons in a learned potential (potential: PET-OMAD)"], "why": "Our set-up doesn't run it: PET-OMAD learned from calculations without spin."}]}